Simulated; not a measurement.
{"formula": "NbSbO4", "space_group": "Pna2_1", "property": "cell", "units": {"volume": "Å³ per atom", "a": "Å", "b": "Å", "c": "Å"}, "notes": ["The measured volume is a single paper's, mostly at room temperature, and other papers' can differ from it by 1 or 2%.", "A calculated cell leaves out zero-point and thermal expansion, unless its method names them.", "The starting structure is a measured one from the Crystallography Open Database, with 24 atoms in the primitive cell.", "A method without structure_from relaxed the crystal itself. Its time sums all of its runs on this crystal, with any search of magnetic orders. A method with structure_from starts from that ground state, whose runs its time leaves out, and so does one with relaxed_again_from, which then relaxes the crystal by its own method. Runs on elements and free atoms, which many crystals share, are mostly left out too. Machines differ, so like runs' times can differ severalfold. K-points are counted before symmetry."], "measured": [{"quantity": "volume", "value": 13.47, "conditions": "at an unlisted temperature", "source": "Kristallografiya 26, 341, 1981; COD 1530606"}, {"quantity": "a", "value": 5.557, "conditions": "at an unlisted temperature", "source": "Kristallografiya 26, 341, 1981; COD 1530606"}, {"quantity": "b", "value": 4.932, "conditions": "at an unlisted temperature", "source": "Kristallografiya 26, 341, 1981; COD 1530606"}, {"quantity": "c", "value": 11.795, "conditions": "at an unlisted temperature", "source": "Kristallografiya 26, 341, 1981; COD 1530606"}], "calculated": {"the local density approximation": [{"method": "LDA", "program": "dft", "values": {"volume": 12.98, "a": 5.48, "b": 4.863, "c": 11.691}, "minus_measured": {"volume": -0.49, "a": -0.077, "b": -0.069, "c": -0.104}, "volume_above_measured_percent": -3.6, "vCPU_hours": 0.19, "longest_run": "LDA relaxation (24 atoms, 32 k-points, 8 steps): 28 s on 4 vCPUs (AMD EPYC)"}], "GGAs": [{"method": "BLYP", "program": "dft", "values": {"volume": 14.92}, "minus_measured": {"volume": 1.45}, "volume_above_measured_percent": 10.8, "vCPU_hours": 0.36, "longest_run": "BLYP relaxation (24 atoms, 36 k-points, 9 steps): 39 s on 4 vCPUs (AMD EPYC)"}, {"method": "PBE", "program": "dft", "values": {"volume": 14.26, "a": 5.665, "b": 5.044, "c": 11.975}, "minus_measured": {"volume": 0.79, "a": 0.108, "b": 0.112, "c": 0.18}, "volume_above_measured_percent": 5.9, "vCPU_hours": 0.29, "longest_run": "PBE relaxation (24 atoms, 24 k-points, 10 steps): 48 s on 4 vCPUs (AMD EPYC)"}, {"method": "PBEsol", "program": "dft", "values": {"volume": 13.44, "a": 5.549, "b": 4.922, "c": 11.813}, "minus_measured": {"volume": -0.03, "a": -0.008, "b": -0.01, "c": 0.018}, "volume_above_measured_percent": -0.2, "vCPU_hours": 0.19, "longest_run": "PBEsol relaxation (24 atoms, 36 k-points, 9 steps): 32 s on 4 vCPUs (AMD EPYC)"}, {"method": "revPBE", "program": "dft", "values": {"volume": 14.75}, "minus_measured": {"volume": 1.28}, "volume_above_measured_percent": 9.5, "vCPU_hours": 0.31, "longest_run": "revPBE relaxation (24 atoms, 36 k-points, 9 steps): 37 s on 4 vCPUs (AMD EPYC)"}, {"method": "RPBE", "program": "dft", "values": {"volume": 14.93}, "minus_measured": {"volume": 1.46}, "volume_above_measured_percent": 10.8, "vCPU_hours": 0.44, "longest_run": "RPBE relaxation (24 atoms, 24 k-points, 9 steps): 45 s on 4 vCPUs (AMD EPYC)"}], "GGAs with dispersion forces": [{"method": "PBE+D3", "program": "dft", "values": {"volume": 13.62, "a": 5.586, "b": 4.934, "c": 11.858}, "minus_measured": {"volume": 0.15, "a": 0.029, "b": 0.002, "c": 0.063}, "volume_above_measured_percent": 1.1, "vCPU_hours": 0.2, "longest_run": "PBE+D3 relaxation (24 atoms, 36 k-points, 8 steps): 33 s on 4 vCPUs (AMD EPYC)"}, {"method": "revPBE+D3", "program": "dft", "values": {"volume": 13.51, "a": 5.574, "b": 4.911, "c": 11.847}, "minus_measured": {"volume": 0.04, "a": 0.017, "b": -0.021, "c": 0.052}, "volume_above_measured_percent": 0.3, "vCPU_hours": 0.25, "longest_run": "revPBE+D3 relaxation (24 atoms, 36 k-points, 8 steps): 29 s on 4 vCPUs (AMD EPYC)"}], "meta-GGAs": [{"method": "r²SCAN", "program": "dft", "values": {"volume": 13.63, "a": 5.567, "b": 4.93, "c": 11.915}, "minus_measured": {"volume": 0.16, "a": 0.01, "b": -0.002, "c": 0.12}, "volume_above_measured_percent": 1.2, "vCPU_hours": 0.23, "longest_run": "r²SCAN single point (24 atoms, 120 k-points): 33 s on 4 vCPUs (AMD EPYC)"}, {"method": "r²SCAN+D3", "program": "dft", "values": {"volume": 13.39, "a": 5.538, "b": 4.891, "c": 11.862}, "minus_measured": {"volume": -0.08, "a": -0.019, "b": -0.041, "c": 0.067}, "volume_above_measured_percent": -0.6, "vCPU_hours": 0.26, "longest_run": "r²SCAN+D3 single point (24 atoms, 120 k-points): 36 s on 4 vCPUs (AMD EPYC)"}, {"method": "r²SCAN+D4", "program": "dft", "values": {"volume": 13.44, "a": 5.545, "b": 4.9, "c": 11.876}, "minus_measured": {"volume": -0.03, "a": -0.012, "b": -0.032, "c": 0.081}, "volume_above_measured_percent": -0.2, "vCPU_hours": 0.37, "longest_run": "r²SCAN+D4 single point with band energies (24 atoms, 36 k-points, bands at 70 k-points): 40 s on 16 vCPUs (Intel Xeon)"}, {"method": "r²SCAN+rVV10", "program": "dft", "values": {"volume": 13.36, "a": 5.534, "b": 4.885, "c": 11.857}, "minus_measured": {"volume": -0.11, "a": -0.023, "b": -0.047, "c": 0.062}, "volume_above_measured_percent": -0.8, "vCPU_hours": 0.44, "longest_run": "r²SCAN+rVV10 single point with band energies (24 atoms, 36 k-points, bands at 70 k-points): 40 s on 16 vCPUs (Intel Xeon)"}], "hybrid functionals": [{"method": "B3LYP", "program": "dft", "values": {"volume": 14.34}, "minus_measured": {"volume": 0.87}, "volume_above_measured_percent": 6.5, "vCPU_hours": 1.2, "longest_run": "B3LYP single point with band energies (24 atoms, 24 k-points, bands at 4 k-points): 91 s on 16 vCPUs (Intel Xeon)"}, {"method": "HSE06", "program": "dft", "values": {"volume": 13.73, "a": 5.577, "b": 4.976, "c": 11.871}, "minus_measured": {"volume": 0.26, "a": 0.02, "b": 0.044, "c": 0.076}, "volume_above_measured_percent": 1.9, "vCPU_hours": 2.2, "longest_run": "HSE06 single point with band energies (24 atoms, 24 k-points, bands at 3 k-points): 3.9 min on 16 vCPUs (Intel Xeon)"}, {"method": "HSE06+D3", "program": "dft", "values": {"volume": 13.09, "a": 5.5, "b": 4.861, "c": 11.751}, "minus_measured": {"volume": -0.38, "a": -0.057, "b": -0.071, "c": -0.044}, "volume_above_measured_percent": -2.8, "vCPU_hours": 1.5, "longest_run": "HSE06 single point with band energies (24 atoms, 36 k-points, bands at 4 k-points): 1.7 min on 16 vCPUs (Intel Xeon)"}, {"method": "HSEsol", "program": "dft", "values": {"volume": 13.2, "a": 5.505, "b": 4.891, "c": 11.763}, "minus_measured": {"volume": -0.27, "a": -0.052, "b": -0.041, "c": -0.032}, "volume_above_measured_percent": -2.0, "vCPU_hours": 6.0, "longest_run": "HSEsol relaxation (24 atoms, 18 k-points, 12 steps): 19 min on 16 vCPUs (Intel Xeon)"}, {"method": "PBE0", "program": "dft", "values": {"volume": 13.71, "a": 5.577, "b": 4.971, "c": 11.869}, "minus_measured": {"volume": 0.24, "a": 0.02, "b": 0.039, "c": 0.074}, "volume_above_measured_percent": 1.8, "vCPU_hours": 1.6, "longest_run": "PBE0 relaxation (24 atoms, 18 k-points, 9 steps): 3.0 min on 16 vCPUs (Intel Xeon)"}, {"method": "r²SCAN0", "program": "dft", "values": {"volume": 13.39, "a": 5.529, "b": 4.903, "c": 11.851}, "minus_measured": {"volume": -0.08, "a": -0.028, "b": -0.029, "c": 0.056}, "volume_above_measured_percent": -0.6, "vCPU_hours": 1.6, "longest_run": "r²SCAN0 relaxation (24 atoms, 18 k-points, 8 steps): 3.0 min on 16 vCPUs (Intel Xeon)"}, {"method": "r²SCANh", "program": "dft", "values": {"volume": 13.53, "a": 5.552, "b": 4.92, "c": 11.887}, "minus_measured": {"volume": 0.06, "a": -0.005, "b": -0.012, "c": 0.092}, "volume_above_measured_percent": 0.5, "vCPU_hours": 1.8, "longest_run": "r²SCANh relaxation (24 atoms, 18 k-points, 6 steps): 5.2 min on 16 vCPUs (Intel Xeon)"}]}, "notes_on_the_results": {"notes_on_several_methods": [{"methods": ["BLYP", "revPBE", "RPBE", "B3LYP"], "note": "Its relaxed structure has space group Pnna."}]}}